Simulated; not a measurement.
{"formula": "CdSb", "space_group": "Pbca", "property": "cell", "units": {"volume": "Å³ per atom", "a": "Å", "b": "Å", "c": "Å"}, "notes": ["The measured volume is a single paper's, mostly at room temperature, and other papers' can differ from it by 1 or 2%.", "A calculated cell leaves out zero-point and thermal expansion, unless its method names them.", "The starting structure is a measured one from the Crystallography Open Database, with 16 atoms in the primitive cell.", "A method without structure_from relaxed the crystal itself. Its time sums all of its runs on this crystal, with any search of magnetic orders. A method with structure_from starts from that ground state, whose runs its time leaves out, and so does one with relaxed_again_from, which then relaxes the crystal by its own method. Runs on elements and free atoms, which many crystals share, are mostly left out too. Machines differ, so like runs' times can differ severalfold. K-points are counted before symmetry."], "measured": [{"quantity": "volume", "value": 28.46, "conditions": "at an unlisted temperature", "source": "Wyckoff, Crystal Structures, volume 1, 1963; COD 9008881"}, {"quantity": "a", "value": 6.471, "conditions": "at an unlisted temperature", "source": "Wyckoff, Crystal Structures, volume 1, 1963; COD 9008881"}, {"quantity": "b", "value": 8.253, "conditions": "at an unlisted temperature", "source": "Wyckoff, Crystal Structures, volume 1, 1963; COD 9008881"}, {"quantity": "c", "value": 8.526, "conditions": "at an unlisted temperature", "source": "Wyckoff, Crystal Structures, volume 1, 1963; COD 9008881"}], "calculated": {"learned potentials": [{"method": "MACE-MPA-0 (a learned potential that was trained on PBE), at its own relaxed structure and not DFT's", "program": "UPET 0.3.1; MACE 0.3.16; ASE 3.30", "calculation": "a look by learned potentials", "values": {"volume": 30.34}, "minus_measured": {"volume": 1.88}, "vCPU_hours": 0.66, "longest_run": "The learned potentials MACE-MPA-0, PET-MAD, PET-OMat and PET-OMATPES, relaxation in each (34 atoms): 84 s on 4 vCPUs (AMD EPYC)", "time_is_shared_with": ["PET-MAD", "PET-OMATPES", "PET-OMat"]}, {"method": "PET-MAD (a learned potential that was trained on r²SCAN), at its own relaxed structure and not DFT's", "program": "UPET 0.3.1; MACE 0.3.16; ASE 3.30", "calculation": "a look by learned potentials", "values": {"volume": 29.3}, "minus_measured": {"volume": 0.84}, "vCPU_hours": 0.66, "longest_run": "The learned potentials MACE-MPA-0, PET-MAD, PET-OMat and PET-OMATPES, relaxation in each (34 atoms): 84 s on 4 vCPUs (AMD EPYC)", "time_is_shared_with": ["PET-OMATPES", "PET-OMat", "MACE-MPA-0"]}, {"method": "PET-OMat (a learned potential that was trained on PBE), at its own relaxed structure and not DFT's", "program": "UPET 0.3.1; MACE 0.3.16; ASE 3.30", "calculation": "a look by learned potentials", "values": {"volume": 30.22}, "minus_measured": {"volume": 1.76}, "vCPU_hours": 0.66, "longest_run": "The learned potentials MACE-MPA-0, PET-MAD, PET-OMat and PET-OMATPES, relaxation in each (34 atoms): 84 s on 4 vCPUs (AMD EPYC)", "time_is_shared_with": ["PET-MAD", "PET-OMATPES", "MACE-MPA-0"]}, {"method": "PET-OMATPES (a learned potential that was trained on r²SCAN), at its own relaxed structure and not DFT's", "program": "UPET 0.3.1; MACE 0.3.16; ASE 3.30", "calculation": "a look by learned potentials", "values": {"volume": 29.45}, "minus_measured": {"volume": 0.99}, "vCPU_hours": 0.66, "longest_run": "The learned potentials MACE-MPA-0, PET-MAD, PET-OMat and PET-OMATPES, relaxation in each (34 atoms): 84 s on 4 vCPUs (AMD EPYC)", "time_is_shared_with": ["PET-MAD", "PET-OMat", "MACE-MPA-0"]}], "the local density approximation": [{"method": "LDA", "program": "our DFT code", "values": {"volume": 27.41, "a": 6.378, "b": 8.139, "c": 8.447}, "minus_measured": {"volume": -1.05, "a": -0.093, "b": -0.114, "c": -0.079}, "volume_above_measured_percent": -3.7, "vCPU_hours": 0.59, "longest_run": "Our DFT code, LDA single point with band energies (16 atoms, 54 k-points, bands at 22 k-points): 64 s on 4 vCPUs (Intel Xeon)"}], "GGAs": [{"method": "AM05", "program": "VASP 6.6.1", "values": {"volume": 28.63, "a": 6.464, "b": 8.248, "c": 8.59}, "minus_measured": {"volume": 0.17, "a": -0.007, "b": -0.005, "c": 0.064}, "volume_above_measured_percent": 0.6}, {"method": "BLYP", "program": "our DFT code", "values": {"volume": 33.09, "a": 6.892, "b": 8.568, "c": 8.967}, "minus_measured": {"volume": 4.63, "a": 0.421, "b": 0.315, "c": 0.441}, "volume_above_measured_percent": 16.3, "vCPU_hours": 1.2, "longest_run": "Our DFT code, BLYP single point (16 atoms, 72 k-points, spin-polarised, light settings): 2.7 min on 4 vCPUs (Intel Xeon)"}, {"method": "PBE", "program": "VASP 6.6.1", "values": {"volume": 30.29, "a": 6.606, "b": 8.395, "c": 8.738}, "minus_measured": {"volume": 1.83, "a": 0.135, "b": 0.142, "c": 0.212}, "volume_above_measured_percent": 6.4}, {"method": "PBE", "program": "our DFT code", "values": {"volume": 30.26, "a": 6.594, "b": 8.415, "c": 8.725}, "minus_measured": {"volume": 1.8, "a": 0.123, "b": 0.162, "c": 0.199}, "volume_above_measured_percent": 6.3, "vCPU_hours": 0.5, "longest_run": "Our DFT code, PBE single point (16 atoms, 24 k-points, spin-polarised): 68 s on 4 vCPUs (Intel Xeon)"}, {"method": "PBEsol", "program": "our DFT code", "values": {"volume": 28.39, "a": 6.439, "b": 8.256, "c": 8.544}, "minus_measured": {"volume": -0.07, "a": -0.032, "b": 0.003, "c": 0.018}, "volume_above_measured_percent": -0.3, "vCPU_hours": 0.45, "longest_run": "Our DFT code, PBEsol single point (16 atoms, 24 k-points, spin-polarised): 82 s on 4 vCPUs (Intel Xeon)"}, {"method": "PBEsol", "program": "VASP 6.6.1", "values": {"volume": 28.37, "a": 6.44, "b": 8.247, "c": 8.547}, "minus_measured": {"volume": -0.09, "a": -0.031, "b": -0.006, "c": 0.021}, "volume_above_measured_percent": -0.3}, {"method": "revPBE", "program": "our DFT code", "values": {"volume": 31.22, "a": 6.671, "b": 8.496, "c": 8.815}, "minus_measured": {"volume": 2.76, "a": 0.2, "b": 0.243, "c": 0.289}, "volume_above_measured_percent": 9.7, "vCPU_hours": 0.55, "longest_run": "Our DFT code, revPBE single point (16 atoms, 24 k-points, spin-polarised): 92 s on 4 vCPUs (Intel Xeon)"}, {"method": "RPBE", "program": "our DFT code", "values": {"volume": 31.62, "a": 6.702, "b": 8.528, "c": 8.851}, "minus_measured": {"volume": 3.16, "a": 0.231, "b": 0.275, "c": 0.325}, "volume_above_measured_percent": 11.1, "vCPU_hours": 0.76, "longest_run": "Our DFT code, RPBE single point (16 atoms, 24 k-points, spin-polarised): 1.7 min on 4 vCPUs (Intel Xeon)"}], "GGAs with dispersion forces": [{"method": "BEEF-vdW", "program": "VASP 6.6.1", "values": {"volume": 31.45, "a": 6.734, "b": 8.481, "c": 8.811}, "minus_measured": {"volume": 2.99, "a": 0.263, "b": 0.228, "c": 0.285}, "volume_above_measured_percent": 10.5}, {"method": "optB86b-vdW", "program": "VASP 6.6.1", "values": {"volume": 29.21, "a": 6.53, "b": 8.324, "c": 8.599}, "minus_measured": {"volume": 0.75, "a": 0.059, "b": 0.071, "c": 0.073}, "volume_above_measured_percent": 2.6}, {"method": "optB88-vdW", "program": "VASP 6.6.1", "values": {"volume": 29.98, "a": 6.607, "b": 8.371, "c": 8.674}, "minus_measured": {"volume": 1.52, "a": 0.136, "b": 0.118, "c": 0.148}, "volume_above_measured_percent": 5.4}, {"method": "PBE+D3", "program": "our DFT code", "values": {"volume": 28.65, "a": 6.471, "b": 8.291, "c": 8.545}, "minus_measured": {"volume": 0.19, "a": 0.0, "b": 0.038, "c": 0.019}, "volume_above_measured_percent": 0.7, "vCPU_hours": 0.65, "longest_run": "Our DFT code, PBE+D3 relaxation (16 atoms, 54 k-points, 6 steps): 68 s on 16 vCPUs (Intel Xeon)"}, {"method": "rev-vdW-DF2", "program": "VASP 6.6.1", "values": {"volume": 29.45, "a": 6.553, "b": 8.339, "c": 8.622}, "minus_measured": {"volume": 0.99, "a": 0.082, "b": 0.086, "c": 0.096}, "volume_above_measured_percent": 3.5}, {"method": "revPBE+D3", "program": "our DFT code", "values": {"volume": 28.08, "a": 6.423, "b": 8.272, "c": 8.457}, "minus_measured": {"volume": -0.38, "a": -0.048, "b": 0.019, "c": -0.069}, "volume_above_measured_percent": -1.3, "vCPU_hours": 0.65, "longest_run": "Our DFT code, revPBE+D3 single point with band energies (16 atoms, 54 k-points, bands at 29 k-points): 83 s on 4 vCPUs (Intel Xeon)"}, {"method": "rVV10", "program": "VASP 6.6.1", "values": {"volume": 30.79, "a": 6.674, "b": 8.447, "c": 8.738}, "minus_measured": {"volume": 2.33, "a": 0.203, "b": 0.194, "c": 0.212}, "volume_above_measured_percent": 8.2}, {"method": "vdW-DF-cx", "program": "VASP 6.6.1", "values": {"volume": 28.64, "a": 6.483, "b": 8.26, "c": 8.558}, "minus_measured": {"volume": 0.18, "a": 0.012, "b": 0.007, "c": 0.032}, "volume_above_measured_percent": 0.6}, {"method": "vdW-DF2", "program": "VASP 6.6.1", "values": {"volume": 34.3, "a": 7.103, "b": 8.617, "c": 8.967}, "minus_measured": {"volume": 5.84, "a": 0.632, "b": 0.364, "c": 0.441}, "volume_above_measured_percent": 20.5}, {"method": "vdW-DF3-opt2", "program": "VASP 6.6.1", "values": {"volume": 29.28, "a": 6.54, "b": 8.324, "c": 8.605}, "minus_measured": {"volume": 0.82, "a": 0.069, "b": 0.071, "c": 0.079}, "volume_above_measured_percent": 2.9}], "meta-GGAs": [{"method": "LAK", "program": "VASP 6.6.1", "values": {"volume": 32.06, "a": 6.783, "b": 8.516, "c": 8.88}, "minus_measured": {"volume": 3.6, "a": 0.312, "b": 0.263, "c": 0.354}, "volume_above_measured_percent": 12.6}, {"method": "MS2", "program": "VASP 6.6.1", "values": {"volume": 28.34, "a": 6.434, "b": 8.23, "c": 8.562}, "minus_measured": {"volume": -0.12, "a": -0.037, "b": -0.023, "c": 0.036}, "volume_above_measured_percent": -0.4, "notes_on_the_results": {"notes": ["With the PAW file Sb_sv_GW, MS2's forces can be rough on this run's grid, so the atoms' positions and the cell may be slightly off, and with them the gap and its edges' k-points."]}}, {"method": "OFR2", "program": "VASP 6.6.1", "values": {"volume": 28.49, "a": 6.469, "b": 8.228, "c": 8.564}, "minus_measured": {"volume": 0.03, "a": -0.002, "b": -0.025, "c": 0.038}, "volume_above_measured_percent": 0.1}, {"method": "revTPSS", "program": "VASP 6.6.1", "values": {"volume": 28.6, "a": 6.449, "b": 8.312, "c": 8.536}, "minus_measured": {"volume": 0.14, "a": -0.022, "b": 0.059, "c": 0.01}, "volume_above_measured_percent": 0.5}, {"method": "r²SCAN", "program": "our DFT code", "values": {"volume": 29.41, "a": 6.544, "b": 8.325, "c": 8.637}, "minus_measured": {"volume": 0.95, "a": 0.073, "b": 0.072, "c": 0.111}, "volume_above_measured_percent": 3.3, "vCPU_hours": 1.1, "longest_run": "Our DFT code, r²SCAN relaxation (16 atoms, 54 k-points, 5 steps): 97 s on 16 vCPUs (Intel Xeon)"}, {"method": "r²SCAN", "program": "VASP 6.6.1", "values": {"volume": 29.44, "a": 6.556, "b": 8.31, "c": 8.647}, "minus_measured": {"volume": 0.98, "a": 0.085, "b": 0.057, "c": 0.121}, "volume_above_measured_percent": 3.5}, {"method": "r²SCAN", "program": "ABINIT 10.8.3", "values": {"volume": 29.46, "a": 6.56, "b": 8.311, "c": 8.646}, "minus_measured": {"volume": 1.0, "a": 0.089, "b": 0.058, "c": 0.12}, "volume_above_measured_percent": 3.5}, {"method": "r²SCAN+D3", "program": "our DFT code", "values": {"volume": 28.77, "a": 6.489, "b": 8.276, "c": 8.571}, "minus_measured": {"volume": 0.31, "a": 0.018, "b": 0.023, "c": 0.045}, "volume_above_measured_percent": 1.1, "vCPU_hours": 0.76, "longest_run": "Our DFT code, r²SCAN+D3 single point (16 atoms, 128 k-points): 1.8 min on 4 vCPUs (Intel Xeon)"}, {"method": "r²SCAN+D4", "program": "our DFT code", "values": {"volume": 28.97, "a": 6.506, "b": 8.291, "c": 8.591}, "minus_measured": {"volume": 0.51, "a": 0.035, "b": 0.038, "c": 0.065}, "volume_above_measured_percent": 1.8, "vCPU_hours": 0.87, "longest_run": "Our DFT code, r²SCAN+D4 relaxation (16 atoms, 54 k-points, 5 steps): 84 s on 16 vCPUs (Intel Xeon)"}, {"method": "r²SCAN+rVV10", "program": "our DFT code", "values": {"volume": 28.83, "a": 6.495, "b": 8.283, "c": 8.573}, "minus_measured": {"volume": 0.37, "a": 0.024, "b": 0.03, "c": 0.047}, "volume_above_measured_percent": 1.3, "vCPU_hours": 1.2, "longest_run": "Our DFT code, r²SCAN+rVV10 relaxation (16 atoms, 54 k-points, 5 steps): 2.5 min on 16 vCPUs (Intel Xeon)"}, {"method": "SCAN", "program": "VASP 6.6.1", "values": {"volume": 28.67, "a": 6.497, "b": 8.227, "c": 8.583}, "minus_measured": {"volume": 0.21, "a": 0.026, "b": -0.026, "c": 0.057}, "volume_above_measured_percent": 0.8}], "hybrid functionals": [{"method": "B3LYP", "program": "our DFT code", "values": {"volume": 31.42, "a": 6.759, "b": 8.433, "c": 8.821}, "minus_measured": {"volume": 2.96, "a": 0.288, "b": 0.18, "c": 0.295}, "volume_above_measured_percent": 10.4, "vCPU_hours": 8.5, "longest_run": "Our DFT code, B3LYP relaxation (16 atoms, 16 k-points, 6 steps): 8.8 min on 16 vCPUs (Intel Xeon)"}, {"method": "HSE06", "program": "our DFT code", "values": {"volume": 29.39, "a": 6.523, "b": 8.337, "c": 8.647}, "minus_measured": {"volume": 0.93, "a": 0.052, "b": 0.084, "c": 0.121}, "volume_above_measured_percent": 3.3, "vCPU_hours": 9.7, "longest_run": "Our DFT code, HSE06 relaxation (16 atoms, 16 k-points, 4 steps): 20 min on 16 vCPUs (Intel Xeon)"}, {"method": "HSE06", "program": "VASP 6.6.1", "values": {"volume": 29.41, "a": 6.51, "b": 8.349, "c": 8.659}, "minus_measured": {"volume": 0.95, "a": 0.039, "b": 0.096, "c": 0.133}, "volume_above_measured_percent": 3.4}, {"method": "HSE06+D3", "program": "our DFT code", "values": {"volume": 27.61, "a": 6.369, "b": 8.198, "c": 8.46}, "minus_measured": {"volume": -0.85, "a": -0.102, "b": -0.055, "c": -0.066}, "volume_above_measured_percent": -3.0, "vCPU_hours": 8.5, "longest_run": "Our DFT code, HSE06+D3 relaxation (16 atoms, 16 k-points, 5 steps): 6.0 min on 16 vCPUs (Intel Xeon)"}, {"method": "HSEsol", "program": "our DFT code", "values": {"volume": 28.22, "a": 6.415, "b": 8.233, "c": 8.551}, "minus_measured": {"volume": -0.24, "a": -0.056, "b": -0.02, "c": 0.025}, "volume_above_measured_percent": -0.8, "vCPU_hours": 9.4, "longest_run": "Our DFT code, HSEsol relaxation (16 atoms, 16 k-points, 6 steps): 22 min on 16 vCPUs (Intel Xeon)"}, {"method": "PBE0", "program": "our DFT code", "values": {"volume": 29.3, "a": 6.512, "b": 8.325, "c": 8.647}, "minus_measured": {"volume": 0.84, "a": 0.041, "b": 0.072, "c": 0.121}, "volume_above_measured_percent": 2.9, "vCPU_hours": 7.1, "longest_run": "Our DFT code, PBE0 relaxation (16 atoms, 16 k-points, 4 steps): 6.0 min on 16 vCPUs (Intel Xeon)"}, {"method": "r²SCAN0", "program": "our DFT code", "values": {"volume": 28.93, "a": 6.487, "b": 8.294, "c": 8.604}, "minus_measured": {"volume": 0.47, "a": 0.016, "b": 0.041, "c": 0.078}, "volume_above_measured_percent": 1.7, "vCPU_hours": 9.7, "longest_run": "Our DFT code, r²SCAN0 relaxation (16 atoms, 16 k-points, 5 steps): 19 min on 16 vCPUs (Intel Xeon)"}, {"method": "r²SCANh", "program": "our DFT code", "values": {"volume": 29.23, "a": 6.527, "b": 8.314, "c": 8.617}, "minus_measured": {"volume": 0.77, "a": 0.056, "b": 0.061, "c": 0.091}, "volume_above_measured_percent": 2.7, "vCPU_hours": 8.6, "longest_run": "Our DFT code, r²SCANh relaxation (16 atoms, 16 k-points, 4 steps): 13 min on 16 vCPUs (Intel Xeon)"}]}, "without_a_value": [{"methods": ["r²SCAN-L in VASP"], "why": "It gave no result. The electrons did not reach self-consistency."}]}